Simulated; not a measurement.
{"formula": "LiF", "space_group": "Fm-3m", "property": "heat capacity and entropy", "units": {"heat capacity": "J/(K·mol of atoms)", "standard entropy": "J/(K·mol of atoms)"}, "notes": ["A measured heat capacity is at constant pressure, and so tends to lie above one at constant volume. It also includes any share of the spins and of the conduction electrons.", "A measured entropy includes any share of the spins and of the conduction electrons, and what expansion adds, which a value at a fixed volume leaves out.", "The starting structure is a measured one from the Crystallography Open Database, with 2 atoms in the primitive cell.", "A method without structure_from relaxed the crystal itself. Its time sums all of its runs on this crystal, with any search of magnetic orders. A method with structure_from starts from that ground state, whose runs its time leaves out, and so does one with relaxed_again_from, which then relaxes the crystal by its own method. Runs on elements and free atoms, which many crystals share, are mostly left out too. Machines differ, so like runs' times can differ severalfold. K-points are counted before symmetry."], "measured": [{"quantity": "heat capacity", "value": 21, "conditions": "at 300 K", "source": "quoted by Nath et al., arXiv:1603.06924, 2016"}, {"quantity": "standard entropy", "value": 17.85, "conditions": "at 298 K", "source": "quoted by the CRC Handbook of Chemistry and Physics, 2000"}], "calculated": {"learned potentials": [{"method": "PET-MAD", "program": "the learned potential PET-MAD", "relaxed_again_from": "r²SCAN", "calculation": "harmonic phonons in a learned potential", "qualified_as": {"heat capacity": "harmonic, at constant volume, on a structure that the potential relaxed and DFT didn't, at 298 K", "standard entropy": "harmonic, on a structure that the potential relaxed and DFT didn't, at 298 K"}, "values": {"heat capacity": 20.2, "standard entropy": 17.8}, "minus_measured": {"heat capacity": -0.8, "standard entropy": -0.1}, "vCPU_hours": 0.021, "longest_run": "phonopy, phonon spectrum and thermal properties from given force constants (2 atoms): 2 s on 4 vCPUs (Intel Xeon)"}, {"method": "PET-MAD, quasi-harmonic to first order, at constant pressure, on a structure that the potential relaxed and DFT didn't, at 300 K", "program": "the learned potential PET-MAD", "relaxed_again_from": "r²SCAN", "calculation": "quasi-harmonic phonons in a learned potential", "values": {"heat capacity": 21.7}, "minus_measured": {"heat capacity": 0.7}, "vCPU_hours": 0.06, "longest_run": "The learned potential PET-MAD, relaxation, and quasi-harmonic phonons in supercells (2-atom unit cell): 38 s on 4 vCPUs (Intel Xeon)"}, {"method": "PET-OMAD", "program": "the learned potential PET-OMAD", "relaxed_again_from": "r²SCAN", "calculation": "harmonic phonons in a learned potential", "qualified_as": {"heat capacity": "harmonic, at constant volume, on a structure that the potential relaxed and DFT didn't, at 298 K", "standard entropy": "harmonic, on a structure that the potential relaxed and DFT didn't, at 298 K"}, "values": {"heat capacity": 20.1, "standard entropy": 17.4}, "minus_measured": {"heat capacity": -0.9, "standard entropy": -0.5}, "vCPU_hours": 0.021, "longest_run": "phonopy, phonon spectrum and thermal properties from given force constants (2 atoms): 2 s on 4 vCPUs (Intel Xeon)"}, {"method": "PET-OMAD, quasi-harmonic to first order, at constant pressure, on a structure that the potential relaxed and DFT didn't, at 300 K", "program": "the learned potential PET-OMAD", "relaxed_again_from": "r²SCAN", "calculation": "quasi-harmonic phonons in a learned potential", "values": {"heat capacity": 22.9}, "minus_measured": {"heat capacity": 1.9}, "vCPU_hours": 0.037, "longest_run": "The learned potential PET-OMAD, relaxation, and quasi-harmonic phonons in supercells (2-atom unit cell): 21 s on 4 vCPUs (Intel Xeon)"}, {"method": "PET-OMat", "program": "the learned potential PET-OMat", "relaxed_again_from": "r²SCAN", "calculation": "harmonic phonons in a learned potential", "qualified_as": {"heat capacity": "harmonic, at constant volume, on a structure that the potential relaxed and DFT didn't, at 298 K", "standard entropy": "harmonic, on a structure that the potential relaxed and DFT didn't, at 298 K"}, "values": {"heat capacity": 20.8, "standard entropy": 19.4}, "minus_measured": {"heat capacity": -0.2, "standard entropy": 1.5}, "vCPU_hours": 0.018, "longest_run": "phonopy, phonon spectrum and thermal properties from given force constants (2 atoms): 2 s on 4 vCPUs (Intel Xeon)"}, {"method": "PET-OMat, quasi-harmonic to first order, at constant pressure, on a structure that the potential relaxed and DFT didn't, at 300 K", "program": "the learned potential PET-OMat", "relaxed_again_from": "r²SCAN", "calculation": "quasi-harmonic phonons in a learned potential", "values": {"heat capacity": 22.9}, "minus_measured": {"heat capacity": 1.9}, "vCPU_hours": 0.04, "longest_run": "The learned potential PET-OMat, relaxation, and quasi-harmonic phonons in supercells (2-atom unit cell): 29 s on 4 vCPUs (Intel Xeon)"}], "GGAs": [{"method": "PBEsol, quasi-harmonic to first order, at constant pressure, with the electrons' part, if any, at 300 K, on the crystal relaxed again in that", "program": "The DFT code; the learned potential PET-OMAD; the learned potential PET-MAD; the learned potential PET-OMat", "relaxed_again_from": "r²SCAN", "calculation": "quasi-harmonic phonons", "notes": ["Learned potentials only chose its wavevectors and screened its stability."], "values": {"heat capacity": 21.9}, "minus_measured": {"heat capacity": 0.9}, "vCPU_hours": 0.14, "longest_run": "PBEsol single point (8 atoms, 128 k-points): 13 s on 4 vCPUs (Intel Xeon)"}], "meta-GGAs": [{"method": "r²SCAN, quasi-harmonic to first order, at constant pressure, with the electrons' part, if any, at 300 K", "program": "The DFT code; the learned potential PET-OMAD; the learned potential PET-MAD; the learned potential PET-OMat", "structure_from": "r²SCAN", "calculation": "quasi-harmonic phonons", "notes": ["Learned potentials only chose its wavevectors and screened its stability."], "values": {"heat capacity": 21.4}, "minus_measured": {"heat capacity": 0.4}, "vCPU_hours": 0.24, "longest_run": "r²SCAN single point (8 atoms, 160 k-points): 21 s on 4 vCPUs (Intel Xeon)"}]}}